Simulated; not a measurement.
{"formula": "As", "space_group": "R-3m", "property": "cell", "units": {"volume": "Å³ per atom", "a": "Å", "c": "Å"}, "notes": ["The measured volume is a single paper's, mostly at room temperature, and other papers' can differ from it by 1 or 2%.", "A calculated cell leaves out zero-point and thermal expansion, unless its method names them.", "The starting structure is a measured one from the Crystallography Open Database, with 2 atoms in the primitive cell.", "A method without structure_from relaxed the crystal itself. Its time sums all of its runs on this crystal, with any search of magnetic orders. A method with structure_from starts from that ground state, whose runs its time leaves out, and so does one with relaxed_again_from, which then relaxes the crystal by its own method. Runs on elements and free atoms, which many crystals share, are mostly left out too. Machines differ, so like runs' times can differ severalfold. K-points are counted before symmetry."], "caution": "Some of these results are doubtful; see the notes after them.", "measured": [{"quantity": "volume", "value": 21.52, "conditions": "at 299 K", "source": "Schiferl and Barrett, Journal of Applied Crystallography, 1969; COD 9009652"}, {"quantity": "a", "value": 3.76, "conditions": "at 299 K", "source": "Schiferl and Barrett, Journal of Applied Crystallography, 1969; COD 9009652"}, {"quantity": "c", "value": 10.547, "conditions": "at 299 K", "source": "Schiferl and Barrett, Journal of Applied Crystallography, 1969; COD 9009652"}], "calculated": {"the local density approximation": [{"method": "LDA", "program": "our DFT code", "values": {"volume": 20.42, "a": 3.759, "c": 10.012}, "minus_measured": {"volume": -1.1, "a": -0.001, "c": -0.535}, "volume_above_measured_percent": -5.1, "vCPU_hours": 0.16, "longest_run": "Our DFT code, LDA relaxation (2 atoms, 2,048 k-points, 15 steps): 66 s on 4 vCPUs (Intel Xeon)"}], "GGAs": [{"method": "AM05", "program": "VASP 6.6.1", "values": {"volume": 20.93, "a": 3.777, "c": 10.165}, "minus_measured": {"volume": -0.59, "a": 0.017, "c": -0.382}, "volume_above_measured_percent": -2.7}, {"method": "BLYP", "program": "our DFT code", "caution": "Some of these results are doubtful; see the notes after them.", "values": {"volume": 59.67}, "minus_measured": {"volume": 38.15}, "volume_above_measured_percent": 177.3, "vCPU_hours": 0.39, "longest_run": "Our DFT code, BLYP relaxation, unconverged (2 atoms, 2,048 k-points, 30 steps): 3.1 min on 4 vCPUs (Intel Xeon)"}, {"method": "PBE", "program": "our DFT code", "values": {"volume": 22.74, "a": 3.807, "c": 10.869}, "minus_measured": {"volume": 1.22, "a": 0.047, "c": 0.322}, "volume_above_measured_percent": 5.7, "vCPU_hours": 0.21, "longest_run": "Our DFT code, PBE relaxation (2 atoms, 2,048 k-points, 20 steps): 1.8 min on 4 vCPUs (Intel Xeon)"}, {"method": "PBEsol", "program": "our DFT code", "values": {"volume": 20.91, "a": 3.781, "c": 10.134}, "minus_measured": {"volume": -0.61, "a": 0.021, "c": -0.413}, "volume_above_measured_percent": -2.9, "vCPU_hours": 0.13, "longest_run": "Our DFT code, PBEsol relaxation (2 atoms, 2,048 k-points, 18 steps): 48 s on 4 vCPUs (AMD EPYC)"}, {"method": "revPBE", "program": "our DFT code", "caution": "Some of these results are doubtful; see the notes after them.", "values": {"volume": 46.32}, "minus_measured": {"volume": 24.8}, "volume_above_measured_percent": 115.2, "vCPU_hours": 0.34, "longest_run": "Our DFT code, revPBE relaxation (2 atoms, 2,048 k-points, 30 steps): 3.1 min on 4 vCPUs (Intel Xeon)"}, {"method": "RPBE", "program": "our DFT code", "caution": "Some of these results are doubtful; see the notes after them.", "values": {"volume": 41.39}, "minus_measured": {"volume": 19.87}, "volume_above_measured_percent": 92.3, "vCPU_hours": 0.28, "longest_run": "Our DFT code, RPBE relaxation (2 atoms, 2,048 k-points, 26 steps): 2.6 min on 4 vCPUs (Intel Xeon)"}], "GGAs with dispersion forces": [{"method": "BEEF-vdW", "program": "VASP 6.6.1", "caution": "Some of these results are doubtful; see the notes after them.", "values": {"volume": 31.12}, "minus_measured": {"volume": 9.6}, "volume_above_measured_percent": 44.6}, {"method": "optB86b-vdW", "program": "VASP 6.6.1", "values": {"volume": 21.85, "a": 3.799, "c": 10.489}, "minus_measured": {"volume": 0.33, "a": 0.039, "c": -0.058}, "volume_above_measured_percent": 1.5}, {"method": "optB88-vdW", "program": "VASP 6.6.1", "values": {"volume": 23.01, "a": 3.806, "c": 11.002}, "minus_measured": {"volume": 1.49, "a": 0.046, "c": 0.455}, "volume_above_measured_percent": 6.9}, {"method": "PBE+D3", "program": "our DFT code", "values": {"volume": 20.94, "a": 3.782, "c": 10.14}, "minus_measured": {"volume": -0.58, "a": 0.022, "c": -0.407}, "volume_above_measured_percent": -2.7, "vCPU_hours": 0.16, "longest_run": "Our DFT code, PBE+D3 relaxation (2 atoms, 2,048 k-points, 15 steps): 68 s on 4 vCPUs (Intel Xeon)"}, {"method": "rev-vdW-DF2", "program": "VASP 6.6.1", "values": {"volume": 22.15, "a": 3.805, "c": 10.603}, "minus_measured": {"volume": 0.63, "a": 0.045, "c": 0.056}, "volume_above_measured_percent": 2.9}, {"method": "revPBE+D3", "program": "our DFT code", "values": {"volume": 20.09, "a": 3.759, "c": 9.85}, "minus_measured": {"volume": -1.43, "a": -0.001, "c": -0.697}, "volume_above_measured_percent": -6.6, "vCPU_hours": 0.12, "longest_run": "Our DFT code, revPBE+D3 relaxation (2 atoms, 2,048 k-points, 15 steps): 48 s on 4 vCPUs (AMD EPYC)"}, {"method": "rVV10", "program": "VASP 6.6.1", "values": {"volume": 23.76, "a": 3.842, "c": 11.149}, "minus_measured": {"volume": 2.24, "a": 0.082, "c": 0.602}, "volume_above_measured_percent": 10.4}, {"method": "vdW-DF-cx", "program": "VASP 6.6.1", "values": {"volume": 21.19, "a": 3.787, "c": 10.237}, "minus_measured": {"volume": -0.33, "a": 0.027, "c": -0.31}, "volume_above_measured_percent": -1.5}, {"method": "vdW-DF2", "program": "VASP 6.6.1", "caution": "Some of these results are doubtful; see the notes after them.", "values": {"volume": 28.73, "a": 3.823, "c": 13.621}, "minus_measured": {"volume": 7.21, "a": 0.063, "c": 3.074}, "volume_above_measured_percent": 33.5}, {"method": "vdW-DF3-opt2", "program": "VASP 6.6.1", "values": {"volume": 22.0, "a": 3.803, "c": 10.539}, "minus_measured": {"volume": 0.48, "a": 0.043, "c": -0.008}, "volume_above_measured_percent": 2.2}], "meta-GGAs": [{"method": "LAK", "program": "VASP 6.6.1", "caution": "Some of these results are doubtful; see the notes after them.", "values": {"volume": 29.39, "a": 3.648, "c": 15.305}, "minus_measured": {"volume": 7.87, "a": -0.112, "c": 4.758}, "volume_above_measured_percent": 36.6}, {"method": "MS2", "program": "VASP 6.6.1", "values": {"volume": 20.96, "a": 3.759, "c": 10.276}, "minus_measured": {"volume": -0.56, "a": -0.001, "c": -0.271}, "volume_above_measured_percent": -2.6}, {"method": "OFR2", "program": "VASP 6.6.1", "values": {"volume": 21.19, "a": 3.769, "c": 10.333}, "minus_measured": {"volume": -0.33, "a": 0.009, "c": -0.214}, "volume_above_measured_percent": -1.5}, {"method": "revTPSS", "program": "VASP 6.6.1", "values": {"volume": 21.43, "a": 3.775, "c": 10.42}, "minus_measured": {"volume": -0.09, "a": 0.015, "c": -0.127}, "volume_above_measured_percent": -0.4}, {"method": "r²SCAN", "program": "our DFT code", "caution": "Some of these results are doubtful; see the notes after them.", "values": {"volume": 28.44, "a": 3.588, "c": 15.311}, "minus_measured": {"volume": 6.92, "a": -0.172, "c": 4.764}, "volume_above_measured_percent": 32.2, "vCPU_hours": 0.13, "longest_run": "Our DFT code, r²SCAN relaxation (2 atoms, 2,048 k-points, 13 steps): 40 s on 4 vCPUs (AMD EPYC)"}, {"method": "r²SCAN", "program": "VASP 6.6.1", "caution": "Some of these results are doubtful; see the notes after them.", "values": {"volume": 28.52, "a": 3.589, "c": 15.343}, "minus_measured": {"volume": 7.0, "a": -0.171, "c": 4.796}, "volume_above_measured_percent": 32.5}, {"method": "r²SCAN+D3", "program": "our DFT code", "values": {"volume": 21.71, "a": 3.754, "c": 10.673}, "minus_measured": {"volume": 0.19, "a": -0.006, "c": 0.126}, "volume_above_measured_percent": 0.9, "vCPU_hours": 0.38, "longest_run": "Our DFT code, r²SCAN+D3 relaxation (2 atoms, 2,048 k-points, 16 steps): 95 s on 4 vCPUs (Intel Xeon)"}, {"method": "r²SCAN+D4", "program": "our DFT code", "values": {"volume": 22.06, "a": 3.751, "c": 10.863}, "minus_measured": {"volume": 0.54, "a": -0.009, "c": 0.316}, "volume_above_measured_percent": 2.5, "vCPU_hours": 0.26, "longest_run": "Our DFT code, r²SCAN+D4 relaxation (2 atoms, 2,048 k-points, 19 steps): 93 s on 4 vCPUs (AMD EPYC)"}, {"method": "r²SCAN+rVV10", "program": "our DFT code", "values": {"volume": 21.94, "a": 3.76, "c": 10.75}, "minus_measured": {"volume": 0.42, "a": 0.0, "c": 0.203}, "volume_above_measured_percent": 1.9, "vCPU_hours": 0.33, "longest_run": "Our DFT code, r²SCAN+rVV10 relaxation (2 atoms, 2,048 k-points, 20 steps): 74 s on 4 vCPUs (AMD EPYC)"}, {"method": "SCAN", "program": "VASP 6.6.1", "values": {"volume": 21.94, "a": 3.766, "c": 10.715}, "minus_measured": {"volume": 0.42, "a": 0.006, "c": 0.168}, "volume_above_measured_percent": 1.9}], "hybrid functionals": [{"method": "B3LYP", "program": "our DFT code", "caution": "Some of these results are doubtful; see the notes after them.", "values": {"volume": 48.89}, "minus_measured": {"volume": 27.37}, "volume_above_measured_percent": 127.2, "vCPU_hours": 1.6, "longest_run": "Our DFT code, B3LYP relaxation (2 atoms, 196 k-points, 22 steps): 2.9 min on 16 vCPUs (AMD EPYC)"}, {"method": "HSE06+D3", "program": "our DFT code", "values": {"volume": 20.14, "a": 3.728, "c": 10.044}, "minus_measured": {"volume": -1.38, "a": -0.032, "c": -0.503}, "volume_above_measured_percent": -6.4, "vCPU_hours": 4.1, "longest_run": "Our DFT code, HSE06+D3 relaxation (2 atoms, 11×11×11 k-mesh, 9 steps): 13 min on 16 vCPUs (AMD EPYC)"}, {"method": "HSEsol", "program": "our DFT code", "caution": "Some of these results are doubtful; see the notes after them.", "values": {"volume": 27.12, "a": 3.544, "c": 14.959}, "minus_measured": {"volume": 5.6, "a": -0.216, "c": 4.412}, "volume_above_measured_percent": 26.0, "vCPU_hours": 0.78, "longest_run": "Our DFT code, HSEsol relaxation (2 atoms, 196 k-points, 9 steps): 82 s on 16 vCPUs (AMD EPYC)"}, {"method": "PBE0", "program": "our DFT code", "caution": "Some of these results are doubtful; see the notes after them.", "values": {"volume": 30.78}, "minus_measured": {"volume": 9.26}, "volume_above_measured_percent": 43.0, "vCPU_hours": 0.85, "longest_run": "Our DFT code, PBE0 relaxation (2 atoms, 196 k-points, 12 steps): 75 s on 16 vCPUs (AMD EPYC)"}, {"method": "r²SCAN0", "program": "our DFT code", "caution": "Some of these results are doubtful; see the notes after them.", "values": {"volume": 28.5, "a": 3.56, "c": 15.578}, "minus_measured": {"volume": 6.98, "a": -0.2, "c": 5.031}, "volume_above_measured_percent": 32.4, "vCPU_hours": 0.51, "longest_run": "Our DFT code, r²SCAN0 relaxation (2 atoms, 196 k-points, 7 steps): 46 s on 16 vCPUs (AMD EPYC)"}, {"method": "r²SCANh", "program": "our DFT code", "caution": "Some of these results are doubtful; see the notes after them.", "values": {"volume": 28.29, "a": 3.578, "c": 15.309}, "minus_measured": {"volume": 6.77, "a": -0.182, "c": 4.762}, "volume_above_measured_percent": 31.5, "vCPU_hours": 0.33, "longest_run": "Our DFT code, r²SCAN relaxation (2 atoms, 2,048 k-points, 13 steps): 40 s on 4 vCPUs (AMD EPYC)"}]}, "notes_on_the_results": {"notes_on_several_methods": [{"methods": ["BLYP", "revPBE", "RPBE", "BEEF-vdW", "vdW-DF2", "LAK", "r²SCAN", "B3LYP", "HSEsol", "PBE0", "r²SCAN0", "r²SCANh"], "note": "Its relaxation moved far from the starting structure, so its bonding may differ from the real crystal's."}, {"methods": ["BLYP", "revPBE", "RPBE", "r²SCAN", "B3LYP", "HSEsol", "PBE0", "r²SCAN0", "r²SCANh"], "note": "Its layers, chains or molecules are all but unbound in this functional, so its volume probably depends on where the relaxation stopped."}]}}